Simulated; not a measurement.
{"formula": "BiCu3S3", "space_group": "P2_12_12_1", "property": "formation and cohesive energy", "units": {"formation energy": "eV per atom", "cohesive energy": "eV per atom"}, "notes": ["A measured enthalpy of formation is usually for about 298 K, and from the elements in their standard states. It includes zero-point motion and the heat that the compound and its elements take up from 0 K, which a calculated formation energy leaves out.", "The measured volume is a single paper's, mostly at room temperature, and other papers' can differ from it by 1 or 2%.", "The starting structure is a measured one from the Crystallography Open Database, with 28 atoms in the primitive cell.", "A method without structure_from relaxed the crystal itself. Its time sums all of its runs on this crystal, with any search of magnetic orders. A method with structure_from starts from that ground state, whose runs its time leaves out, and so does one with relaxed_again_from, which then relaxes the crystal by its own method. Runs on elements and free atoms, which many crystals share, are mostly left out too. Machines differ, so like runs' times can differ severalfold. K-points are counted before symmetry."], "caution": "Some of these results are doubtful; see the notes after them.", "measured": [{"quantity": "enthalpy of formation", "value": -0.311, "conditions": "at 298 K, by electromotive force measurements, taken here to be of the form with space group P2_12_12_1", "source": "quoted by Babanly et al., Electromotive Force and Measurement in Several Systems, 2011"}, {"quantity": "cohesive energy", "value": 3.35, "conditions": "as an enthalpy, which we made from the first enthalpy of formation above and the elements' measured enthalpies of atomisation at 298 K", "source": "for the elements, Li, A Compendium of Geochemistry, 2000, Table I-2, mostly from the NBS tables of 1982; Cox et al., CODATA Key Values for Thermodynamics, 1989", "remark": "Vibrations, and the free atoms' spin–orbit coupling, usually put such a value below the cohesive energy that is calculated without them, most of all with light or with heavy elements."}], "calculated": {"the local density approximation": [{"method": "LDA", "program": "our DFT code", "notes": ["Its PAW files were made for PBE, and in tests two programs' LDA formation energies typically differed by 0.01 eV per atom, and by 0.02 in oxides."], "caution": "Some of these results are doubtful; see the notes after them.", "values": {"formation energy": -0.252}, "minus_measured": {"formation energy": 0.059}, "volume_above_measured_percent": -11.9, "vCPU_hours": 1.7, "longest_run": "Our DFT code, LDA single point with band energies (28 atoms, 48 k-points, bands at 72 k-points): 91 s on 16 vCPUs (AMD EPYC)"}], "GGAs": [{"method": "BLYP", "program": "our DFT code", "values": {"formation energy": -0.251}, "minus_measured": {"formation energy": 0.06}, "volume_above_measured_percent": 17.2, "vCPU_hours": 1.1, "longest_run": "Our DFT code, BLYP single point (28 atoms, 24 k-points, spin-polarised): 51 s on 4 vCPUs (AMD EPYC)"}, {"method": "PBE", "program": "VASP 6.6.1", "values": {"formation energy": -0.211}, "minus_measured": {"formation energy": 0.1}, "volume_above_measured_percent": 2.9}, {"method": "PBE", "program": "our DFT code", "values": {"formation energy": -0.214}, "minus_measured": {"formation energy": 0.097}, "volume_above_measured_percent": 2.7, "vCPU_hours": 1.3, "longest_run": "Our DFT code, PBE single point with band energies (28 atoms, 54 k-points, bands at 72 k-points): 96 s on 16 vCPUs (Intel Xeon)"}, {"method": "PBEsol", "program": "our DFT code", "caution": "Some of these results are doubtful; see the notes after them.", "values": {"formation energy": -0.235}, "minus_measured": {"formation energy": 0.076}, "volume_above_measured_percent": -8.6, "vCPU_hours": 1.5, "longest_run": "Our DFT code, PBEsol single point (28 atoms, 96 k-points): 54 s on 4 vCPUs (AMD EPYC)"}, {"method": "PBEsol", "program": "VASP 6.6.1", "caution": "Some of these results are doubtful; see the notes after them.", "values": {"formation energy": -0.233}, "minus_measured": {"formation energy": 0.078}, "volume_above_measured_percent": -8.4}, {"method": "revPBE", "program": "our DFT code", "values": {"formation energy": -0.177}, "minus_measured": {"formation energy": 0.134}, "volume_above_measured_percent": 8.7, "vCPU_hours": 1.4, "longest_run": "Our DFT code, revPBE single point (28 atoms, 24 k-points, spin-polarised): 62 s on 4 vCPUs (AMD EPYC)"}, {"method": "RPBE", "program": "our DFT code", "values": {"formation energy": -0.177}, "minus_measured": {"formation energy": 0.134}, "volume_above_measured_percent": 11.4, "vCPU_hours": 1.6, "longest_run": "Our DFT code, RPBE single point with band energies (28 atoms, 54 k-points, bands at 73 k-points): 93 s on 16 vCPUs (AMD EPYC)"}], "GGAs with dispersion forces": [{"method": "BEEF-vdW", "program": "VASP 6.6.1", "values": {"formation energy": -0.227}, "minus_measured": {"formation energy": 0.084}, "volume_above_measured_percent": 6.6}, {"method": "optB86b-vdW", "program": "VASP 6.6.1", "values": {"formation energy": -0.246}, "minus_measured": {"formation energy": 0.065}, "volume_above_measured_percent": -3.7}, {"method": "optB88-vdW", "program": "VASP 6.6.1", "values": {"formation energy": -0.268}, "minus_measured": {"formation energy": 0.043}, "volume_above_measured_percent": 0.5}, {"method": "PBE+D3", "program": "our DFT code", "caution": "Some of these results are doubtful; see the notes after them.", "values": {"formation energy": -0.217}, "minus_measured": {"formation energy": 0.094}, "volume_above_measured_percent": -9.0, "vCPU_hours": 1.5, "longest_run": "Our DFT code, PBE+D3 relaxation (28 atoms, 36 k-points, 15 steps): 93 s on 16 vCPUs (AMD EPYC)"}, {"method": "rev-vdW-DF2", "program": "VASP 6.6.1", "values": {"formation energy": -0.253}, "minus_measured": {"formation energy": 0.058}, "volume_above_measured_percent": -2.3}, {"method": "revPBE+D3", "program": "our DFT code", "caution": "Some of these results are doubtful; see the notes after them.", "values": {"formation energy": -0.21}, "minus_measured": {"formation energy": 0.101}, "volume_above_measured_percent": -12.5, "vCPU_hours": 1.6, "longest_run": "Our DFT code, revPBE+D3 relaxation (28 atoms, 36 k-points, 13 steps): 72 s on 16 vCPUs (AMD EPYC)"}, {"method": "rVV10", "program": "VASP 6.6.1", "values": {"formation energy": -0.238}, "minus_measured": {"formation energy": 0.073}, "volume_above_measured_percent": 2.8}, {"method": "vdW-DF-cx", "program": "VASP 6.6.1", "caution": "Some of these results are doubtful; see the notes after them.", "values": {"formation energy": -0.243}, "minus_measured": {"formation energy": 0.068}, "volume_above_measured_percent": -7.9}, {"method": "vdW-DF2", "program": "VASP 6.6.1", "caution": "Some of these results are doubtful; see the notes after them.", "values": {"formation energy": -0.321}, "minus_measured": {"formation energy": -0.01}, "volume_above_measured_percent": 19.3}, {"method": "vdW-DF3-opt2", "program": "VASP 6.6.1", "values": {"formation energy": -0.256}, "minus_measured": {"formation energy": 0.055}, "volume_above_measured_percent": -3.5}], "meta-GGAs": [{"method": "LAK", "program": "VASP 6.6.1", "values": {"formation energy": -0.333}, "minus_measured": {"formation energy": -0.022}, "volume_above_measured_percent": 9.1}, {"method": "MS2", "program": "VASP 6.6.1", "caution": "Some of these results are doubtful; see the notes after them.", "values": {"formation energy": -0.148}, "minus_measured": {"formation energy": 0.163}, "volume_above_measured_percent": -5.8}, {"method": "OFR2", "program": "VASP 6.6.1", "notes": ["In our tests this functional took one or more elements, which it isn't run on, to energies that seem too low by over 0.1 eV per atom. A compound could do the same."], "values": {"formation energy": -0.245}, "minus_measured": {"formation energy": 0.066}, "volume_above_measured_percent": -4.1}, {"method": "revTPSS", "program": "VASP 6.6.1", "notes": ["In our tests this functional took one or more elements, which it isn't run on, to energies that seem too low by over 0.1 eV per atom. A compound could do the same."], "caution": "Some of these results are doubtful; see the notes after them.", "values": {"formation energy": -0.14}, "minus_measured": {"formation energy": 0.171}, "volume_above_measured_percent": -8.7}, {"method": "r²SCAN", "program": "our DFT code", "values": {"formation energy": -0.289, "cohesive energy": 3.55}, "minus_measured": {"formation energy": 0.022, "cohesive energy": 0.2}, "volume_above_measured_percent": -0.1, "vCPU_hours": 2.7, "longest_run": "Our DFT code, r²SCAN single point with band energies (28 atoms, 54 k-points, bands at 69 k-points): 98 s on 16 vCPUs (AMD EPYC)"}, {"method": "r²SCAN", "program": "VASP 6.6.1", "values": {"formation energy": -0.294, "cohesive energy": 3.54}, "minus_measured": {"formation energy": 0.017, "cohesive energy": 0.19}, "volume_above_measured_percent": -0.3}, {"method": "r²SCAN", "program": "ABINIT 10.8.3", "values": {"formation energy": -0.29}, "minus_measured": {"formation energy": 0.021}, "volume_above_measured_percent": 0.1}, {"method": "r²SCAN+D3", "program": "our DFT code", "values": {"formation energy": -0.279}, "minus_measured": {"formation energy": 0.032}, "volume_above_measured_percent": -4.2, "vCPU_hours": 1.5, "longest_run": "Our DFT code, r²SCAN+D3 single point with band energies (28 atoms, 48 k-points, bands at 72 k-points): 74 s on 16 vCPUs (AMD EPYC)"}, {"method": "r²SCAN+D4", "program": "our DFT code", "values": {"formation energy": -0.29}, "minus_measured": {"formation energy": 0.021}, "volume_above_measured_percent": -3.0, "vCPU_hours": 1.3, "longest_run": "Our DFT code, r²SCAN+D4 single point with band energies (28 atoms, 54 k-points, bands at 80 k-points): 89 s on 16 vCPUs (Intel Xeon)"}, {"method": "r²SCAN+rVV10", "program": "our DFT code", "values": {"formation energy": -0.291, "cohesive energy": 3.74}, "minus_measured": {"formation energy": 0.02, "cohesive energy": 0.39}, "volume_above_measured_percent": -3.5, "vCPU_hours": 1.2, "H100_GPU_hours": 0.002, "longest_run": "Our DFT code, r²SCAN+rVV10 single point (28 atoms, 90 k-points): 3.8 min on 4 vCPUs (AMD EPYC 7R13)"}, {"method": "r²SCAN-L", "program": "VASP 6.6.1", "notes": ["In our tests this functional took one or more elements, which it isn't run on, to energies that seem too low by over 0.1 eV per atom. A compound could do the same."], "values": {"formation energy": -0.283}, "minus_measured": {"formation energy": 0.028}, "volume_above_measured_percent": 0.6}, {"method": "SCAN", "program": "VASP 6.6.1", "values": {"formation energy": -0.237}, "minus_measured": {"formation energy": 0.074}, "volume_above_measured_percent": -1.6}, {"method": "r²SCAN+rVV10, corrected for spin–orbit coupling", "program": "our DFT code", "structure_from": "r²SCAN+rVV10", "spin_orbit_shift_from": {"formation energy": "r²SCAN+rVV10+SOC in our DFT code"}, "values": {"formation energy": -0.261}, "minus_measured": {"formation energy": 0.05}, "H100_GPU_hours": 0.0014, "longest_run": "Our DFT code, r²SCAN+rVV10+SOC single point with band energies (28 atoms, 24 k-points, bands at 15 k-points): 5 s on one H100 GPU"}, {"method": "r²SCAN, corrected for spin–orbit coupling", "program": "our DFT code", "structure_from": "r²SCAN", "spin_orbit_shift_from": {"formation energy": "r²SCAN+SOC in our DFT code"}, "values": {"formation energy": -0.259}, "minus_measured": {"formation energy": 0.052}, "vCPU_hours": 0.46, "longest_run": "Our DFT code, r²SCAN+SOC single point with band energies (28 atoms, 24 k-points, bands at 14 k-points): 1.7 min on 16 vCPUs (Intel Xeon)"}], "hybrid functionals": [{"method": "B3LYP", "program": "our DFT code", "values": {"formation energy": -0.351}, "minus_measured": {"formation energy": -0.04}, "volume_above_measured_percent": 14.0, "vCPU_hours": 12, "longest_run": "Our DFT code, B3LYP single point (28 atoms, 18 k-points, spin-polarised): 5.6 min on 32 vCPUs (Intel Xeon)"}, {"method": "HSE06", "program": "our DFT code", "values": {"formation energy": -0.327}, "minus_measured": {"formation energy": -0.016}, "volume_above_measured_percent": 3.6, "vCPU_hours": 8.3, "longest_run": "Our DFT code, HSE06 single point (28 atoms, 18 k-points): 4.0 min on 16 vCPUs (AMD EPYC)"}, {"method": "HSE06+D3", "program": "our DFT code", "values": {"formation energy": -0.302}, "minus_measured": {"formation energy": 0.009}, "volume_above_measured_percent": -8.0, "vCPU_hours": 13, "H100_GPU_hours": 0.002, "longest_run": "Our DFT code, HSE06+D3 single point (28 atoms, 18 k-points, spin-polarised): 11 min on 32 vCPUs (Intel Xeon)"}, {"method": "HSEsol", "program": "our DFT code", "values": {"formation energy": -0.335}, "minus_measured": {"formation energy": -0.024}, "volume_above_measured_percent": -2.5, "vCPU_hours": 23, "longest_run": "Our DFT code, HSEsol relaxation (28 atoms, 18 k-points, 6 steps): 21 min on 16 vCPUs (AMD EPYC)"}, {"method": "PBE0", "program": "our DFT code", "values": {"formation energy": -0.339}, "minus_measured": {"formation energy": -0.028}, "volume_above_measured_percent": 3.4, "vCPU_hours": 11, "longest_run": "Our DFT code, PBE0 relaxation (28 atoms, 18 k-points, 7 steps): 7.7 min on 16 vCPUs (Intel Xeon)"}, {"method": "r²SCAN0", "program": "our DFT code", "values": {"formation energy": -0.395}, "minus_measured": {"formation energy": -0.084}, "volume_above_measured_percent": 1.8, "vCPU_hours": 12, "longest_run": "Our DFT code, r²SCAN0 single point (28 atoms, 18 k-points): 9.6 min on 16 vCPUs (AMD EPYC)"}, {"method": "r²SCANh", "program": "our DFT code", "values": {"formation energy": -0.332}, "minus_measured": {"formation energy": -0.021}, "volume_above_measured_percent": 0.5, "vCPU_hours": 9.9, "longest_run": "Our DFT code, r²SCANh single point (28 atoms, 18 k-points): 6.8 min on 16 vCPUs (Intel Xeon)"}, {"method": "HSE06, corrected for spin–orbit coupling", "program": "our DFT code", "structure_from": "HSE06", "spin_orbit_shift_from": {"formation energy": "r²SCAN+SOC in our DFT code"}, "values": {"formation energy": -0.296}, "minus_measured": {"formation energy": 0.015}, "vCPU_hours": 2.4, "longest_run": "Our DFT code, HSE06+SOC single point with band energies (28 atoms, 8 k-points, bands at 2 k-points): 16 min on 8 vCPUs (AMD EPYC)"}]}, "without_a_value": [{"methods": ["AM05 in VASP"], "why": "It ran, and gave no value of this that we count. Its report says: Elemental S couldn't be calculated in AM05, so there is no formation energy."}], "notes_on_the_results": {"notes_on_several_methods": [{"methods": ["LDA", "PBEsol", "PBE+D3", "revPBE+D3", "vdW-DF-cx", "vdW-DF2", "MS2", "revTPSS"], "note": "Its relaxation moved far from the starting structure, so its bonding may differ from the real crystal's."}]}}